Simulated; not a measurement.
{"formula": "K3Nb2AsSe11", "space_group": "Cc", "property": "cell", "units": {"volume": "Å³ per atom", "a": "Å", "b": "Å", "c": "Å", "β": "degrees"}, "notes": ["The measured volume is a single paper's, mostly at room temperature, and other papers' can differ from it by 1 or 2%.", "A calculated cell leaves out zero-point and thermal expansion, unless its method names them.", "The starting structure is a measured one from the Crystallography Open Database, with 34 atoms in the primitive cell.", "The measured cell has been carried to the calculated one's setting, which needn't be its paper's.", "A method without structure_from relaxed the crystal itself. Its time sums all of its runs on this crystal, with any search of magnetic orders. A method with structure_from starts from that ground state, whose runs its time leaves out, and so does one with relaxed_again_from, which then relaxes the crystal by its own method. Runs on elements and free atoms, which many crystals share, are mostly left out too. Machines differ, so like runs' times can differ severalfold. K-points are counted before symmetry."], "measured": [{"quantity": "volume", "value": 27.76, "conditions": "at an unlisted temperature", "source": "Do and Kanatzidis, Journal of Alloys and Compounds 381, 41, 2004; COD 1536467"}, {"quantity": "a", "value": 14.944, "conditions": "at an unlisted temperature", "source": "Do and Kanatzidis, Journal of Alloys and Compounds 381, 41, 2004; COD 1536467"}, {"quantity": "b", "value": 12.916, "conditions": "at an unlisted temperature", "source": "Do and Kanatzidis, Journal of Alloys and Compounds 381, 41, 2004; COD 1536467"}, {"quantity": "c", "value": 9.945, "conditions": "at an unlisted temperature", "source": "Do and Kanatzidis, Journal of Alloys and Compounds 381, 41, 2004; COD 1536467"}, {"quantity": "β", "value": 100.48, "conditions": "at an unlisted temperature", "source": "Do and Kanatzidis, Journal of Alloys and Compounds 381, 41, 2004; COD 1536467"}], "calculated": {"the local density approximation": [{"method": "LDA", "program": "our DFT code", "values": {"volume": 25.43, "a": 14.576, "b": 12.514, "c": 9.629, "β": 100.11}, "minus_measured": {"volume": -2.33, "a": -0.368, "b": -0.402, "c": -0.316, "β": -0.37}, "volume_above_measured_percent": -8.4, "vCPU_hours": 1.0, "longest_run": "Our DFT code, LDA single point with band energies (34 atoms, 12 k-points, bands at 60 k-points): 1.8 min on 16 vCPUs (Intel Xeon)"}], "GGAs": [{"method": "AM05", "program": "VASP 6.6.1", "values": {"volume": 28.75, "a": 14.97, "b": 13.352, "c": 9.881, "β": 98.2}, "minus_measured": {"volume": 0.99, "a": 0.026, "b": 0.436, "c": -0.064, "β": -2.28}, "volume_above_measured_percent": 3.6}, {"method": "BLYP", "program": "our DFT code", "caution": "Some of these results are doubtful; see the notes after them.", "values": {"volume": 33.74, "a": 15.815, "b": 14.005, "c": 10.488, "β": 98.96}, "minus_measured": {"volume": 5.98, "a": 0.871, "b": 1.089, "c": 0.543, "β": -1.52}, "volume_above_measured_percent": 21.6, "vCPU_hours": 1.0, "longest_run": "Our DFT code, BLYP single point with band energies (34 atoms, 12 k-points, bands at 30 k-points): 40 s on 16 vCPUs (AMD EPYC)", "notes_on_the_results": {"notes": ["Its relaxation moved far from the starting structure, so its bonding may differ from the real crystal's."]}}, {"method": "PBE", "program": "VASP 6.6.1", "values": {"volume": 29.95, "a": 15.226, "b": 13.482, "c": 10.042, "β": 98.87}, "minus_measured": {"volume": 2.19, "a": 0.282, "b": 0.566, "c": 0.097, "β": -1.61}, "volume_above_measured_percent": 7.9}, {"method": "PBE", "program": "our DFT code", "values": {"volume": 30.02, "a": 15.255, "b": 13.465, "c": 10.068, "β": 99.25}, "minus_measured": {"volume": 2.26, "a": 0.311, "b": 0.549, "c": 0.123, "β": -1.23}, "volume_above_measured_percent": 8.1, "vCPU_hours": 1.2, "longest_run": "Our DFT code, PBE single point with band energies (34 atoms, 12 k-points, bands at 36 k-points): 85 s on 16 vCPUs (Intel Xeon)"}, {"method": "PBEsol", "program": "our DFT code", "values": {"volume": 27.15, "a": 14.83, "b": 12.93, "c": 9.762, "β": 99.45}, "minus_measured": {"volume": -0.61, "a": -0.114, "b": 0.014, "c": -0.183, "β": -1.03}, "volume_above_measured_percent": -2.2, "vCPU_hours": 1.3, "longest_run": "Our DFT code, PBEsol single point with band energies (34 atoms, 12 k-points, bands at 45 k-points): 86 s on 16 vCPUs (Intel Xeon)"}, {"method": "PBEsol", "program": "VASP 6.6.1", "values": {"volume": 27.16, "a": 14.793, "b": 12.964, "c": 9.754, "β": 99.17}, "minus_measured": {"volume": -0.6, "a": -0.151, "b": 0.048, "c": -0.191, "β": -1.31}, "volume_above_measured_percent": -2.2}, {"method": "revPBE", "program": "our DFT code", "values": {"volume": 33.25, "a": 15.654, "b": 14.005, "c": 10.415, "β": 97.96}, "minus_measured": {"volume": 5.49, "a": 0.71, "b": 1.089, "c": 0.47, "β": -2.52}, "volume_above_measured_percent": 19.8, "vCPU_hours": 1.3, "longest_run": "Our DFT code, revPBE single point with band energies (34 atoms, 12 k-points, bands at 45 k-points): 72 s on 16 vCPUs (AMD EPYC)"}, {"method": "RPBE", "program": "our DFT code", "caution": "Some of these results are doubtful; see the notes after them.", "values": {"volume": 33.93, "a": 15.733, "b": 14.088, "c": 10.509, "β": 97.85}, "minus_measured": {"volume": 6.17, "a": 0.789, "b": 1.172, "c": 0.564, "β": -2.63}, "volume_above_measured_percent": 22.2, "vCPU_hours": 1.2, "longest_run": "Our DFT code, RPBE relaxation (34 atoms, 12 k-points, 9 steps): 55 s on 16 vCPUs (AMD EPYC)", "notes_on_the_results": {"notes": ["Its relaxation moved far from the starting structure, so its bonding may differ from the real crystal's."]}}], "GGAs with dispersion forces": [{"method": "BEEF-vdW", "program": "VASP 6.6.1", "values": {"volume": 30.34, "a": 15.289, "b": 13.44, "c": 10.189, "β": 99.74}, "minus_measured": {"volume": 2.58, "a": 0.345, "b": 0.524, "c": 0.244, "β": -0.74}, "volume_above_measured_percent": 9.3}, {"method": "optB86b-vdW", "program": "VASP 6.6.1", "values": {"volume": 27.42, "a": 14.879, "b": 12.878, "c": 9.884, "β": 100.04}, "minus_measured": {"volume": -0.34, "a": -0.065, "b": -0.038, "c": -0.061, "β": -0.44}, "volume_above_measured_percent": -1.2}, {"method": "optB88-vdW", "program": "VASP 6.6.1", "values": {"volume": 27.95, "a": 14.992, "b": 12.953, "c": 9.947, "β": 100.31}, "minus_measured": {"volume": 0.19, "a": 0.048, "b": 0.037, "c": 0.002, "β": -0.17}, "volume_above_measured_percent": 0.7}, {"method": "PBE+D3", "program": "our DFT code", "values": {"volume": 26.78, "a": 14.822, "b": 12.737, "c": 9.801, "β": 100.17}, "minus_measured": {"volume": -0.98, "a": -0.122, "b": -0.179, "c": -0.144, "β": -0.31}, "volume_above_measured_percent": -3.5, "vCPU_hours": 0.94, "longest_run": "Our DFT code, PBE+D3 single point with band energies (34 atoms, 12 k-points, bands at 60 k-points): 54 s on 16 vCPUs (AMD EPYC)"}, {"method": "rev-vdW-DF2", "program": "VASP 6.6.1", "values": {"volume": 27.53, "a": 14.899, "b": 12.901, "c": 9.89, "β": 100.05}, "minus_measured": {"volume": -0.23, "a": -0.045, "b": -0.015, "c": -0.055, "β": -0.43}, "volume_above_measured_percent": -0.8}, {"method": "revPBE+D3", "program": "our DFT code", "values": {"volume": 26.15, "a": 14.711, "b": 12.583, "c": 9.76, "β": 100.23}, "minus_measured": {"volume": -1.61, "a": -0.233, "b": -0.333, "c": -0.185, "β": -0.25}, "volume_above_measured_percent": -5.8, "vCPU_hours": 1.3, "longest_run": "Our DFT code, revPBE+D3 single point with band energies (34 atoms, 12 k-points, bands at 60 k-points): 1.7 min on 16 vCPUs (Intel Xeon)"}, {"method": "rVV10", "program": "VASP 6.6.1", "values": {"volume": 28.33, "a": 15.11, "b": 12.981, "c": 9.994, "β": 100.69}, "minus_measured": {"volume": 0.57, "a": 0.166, "b": 0.065, "c": 0.049, "β": 0.21}, "volume_above_measured_percent": 2.0}, {"method": "vdW-DF-cx", "program": "VASP 6.6.1", "values": {"volume": 27.19, "a": 14.822, "b": 12.864, "c": 9.837, "β": 99.72}, "minus_measured": {"volume": -0.57, "a": -0.122, "b": -0.052, "c": -0.108, "β": -0.76}, "volume_above_measured_percent": -2.1}, {"method": "vdW-DF2", "program": "VASP 6.6.1", "values": {"volume": 31.12, "a": 15.545, "b": 13.424, "c": 10.328, "β": 100.94}, "minus_measured": {"volume": 3.36, "a": 0.601, "b": 0.508, "c": 0.383, "β": 0.46}, "volume_above_measured_percent": 12.1}, {"method": "vdW-DF3-opt2", "program": "VASP 6.6.1", "values": {"volume": 27.17, "a": 14.843, "b": 12.828, "c": 9.858, "β": 100.14}, "minus_measured": {"volume": -0.59, "a": -0.101, "b": -0.088, "c": -0.087, "β": -0.34}, "volume_above_measured_percent": -2.1}], "meta-GGAs": [{"method": "LAK", "program": "VASP 6.6.1", "values": {"volume": 29.78, "a": 15.218, "b": 13.249, "c": 10.23, "β": 100.97}, "minus_measured": {"volume": 2.02, "a": 0.274, "b": 0.333, "c": 0.285, "β": 0.49}, "volume_above_measured_percent": 7.3}, {"method": "MS2", "program": "VASP 6.6.1", "values": {"volume": 28.61, "a": 14.981, "b": 13.202, "c": 9.973, "β": 99.53}, "minus_measured": {"volume": 0.85, "a": 0.037, "b": 0.286, "c": 0.028, "β": -0.95}, "volume_above_measured_percent": 3.1}, {"method": "revTPSS", "program": "VASP 6.6.1", "values": {"volume": 28.63, "a": 14.995, "b": 13.202, "c": 9.961, "β": 99.15}, "minus_measured": {"volume": 0.87, "a": 0.051, "b": 0.286, "c": 0.016, "β": -1.33}, "volume_above_measured_percent": 3.1}, {"method": "r²SCAN", "program": "our DFT code", "values": {"volume": 28.91, "a": 15.09, "b": 13.164, "c": 10.057, "β": 100.24}, "minus_measured": {"volume": 1.15, "a": 0.146, "b": 0.248, "c": 0.112, "β": -0.24}, "volume_above_measured_percent": 4.2, "vCPU_hours": 1.3, "longest_run": "Our DFT code, r²SCAN single point (34 atoms, 45 k-points): 61 s on 16 vCPUs (Intel Xeon)"}, {"method": "r²SCAN", "program": "VASP 6.6.1", "values": {"volume": 28.88, "a": 15.082, "b": 13.165, "c": 10.046, "β": 100.16}, "minus_measured": {"volume": 1.12, "a": 0.138, "b": 0.249, "c": 0.101, "β": -0.32}, "volume_above_measured_percent": 4.0}, {"method": "r²SCAN", "program": "ABINIT 10.8.3", "values": {"volume": 28.88, "a": 15.082, "b": 13.173, "c": 10.042, "β": 100.1}, "minus_measured": {"volume": 1.12, "a": 0.138, "b": 0.257, "c": 0.097, "β": -0.38}, "volume_above_measured_percent": 4.1}, {"method": "r²SCAN+D3", "program": "our DFT code", "values": {"volume": 27.53, "a": 14.921, "b": 12.853, "c": 9.937, "β": 100.74}, "minus_measured": {"volume": -0.23, "a": -0.023, "b": -0.063, "c": -0.008, "β": 0.26}, "volume_above_measured_percent": -0.8, "vCPU_hours": 1.2, "longest_run": "Our DFT code, r²SCAN+D3 single point with band energies (34 atoms, 12 k-points, bands at 60 k-points): 64 s on 16 vCPUs (AMD EPYC)"}, {"method": "r²SCAN+D4", "program": "our DFT code", "values": {"volume": 28.04, "a": 14.986, "b": 12.967, "c": 9.982, "β": 100.55}, "minus_measured": {"volume": 0.28, "a": 0.042, "b": 0.051, "c": 0.037, "β": 0.07}, "volume_above_measured_percent": 1.0, "vCPU_hours": 2.4, "longest_run": "Our DFT code, r²SCAN+D4 single point with band energies (34 atoms, 12 k-points, bands at 50 k-points): 2.2 min on 16 vCPUs (Intel Xeon)"}, {"method": "r²SCAN+rVV10", "program": "our DFT code", "values": {"volume": 27.61, "a": 14.928, "b": 12.868, "c": 9.944, "β": 100.68}, "minus_measured": {"volume": -0.15, "a": -0.016, "b": -0.048, "c": -0.001, "β": 0.2}, "volume_above_measured_percent": -0.5, "vCPU_hours": 1.4, "longest_run": "Our DFT code, r²SCAN+rVV10 single point with band energies (34 atoms, 12 k-points, bands at 60 k-points): 1.7 min on 16 vCPUs (Intel Xeon)"}, {"method": "r²SCAN-L", "program": "VASP 6.6.1", "values": {"volume": 28.69, "a": 15.075, "b": 13.117, "c": 10.027, "β": 100.28}, "minus_measured": {"volume": 0.93, "a": 0.131, "b": 0.201, "c": 0.082, "β": -0.2}, "volume_above_measured_percent": 3.4}, {"method": "SCAN", "program": "VASP 6.6.1", "values": {"volume": 28.43, "a": 15.006, "b": 13.106, "c": 9.982, "β": 99.98}, "minus_measured": {"volume": 0.67, "a": 0.062, "b": 0.19, "c": 0.037, "β": -0.5}, "volume_above_measured_percent": 2.4}], "hybrid functionals": [{"method": "B3LYP", "program": "our DFT code", "caution": "Some of these results are doubtful; see the notes after them.", "values": {"volume": 32.39, "a": 15.544, "b": 13.815, "c": 10.395, "β": 99.35}, "minus_measured": {"volume": 4.63, "a": 0.6, "b": 0.899, "c": 0.45, "β": -1.13}, "volume_above_measured_percent": 16.7, "vCPU_hours": 6.2, "longest_run": "Our DFT code, B3LYP relaxation (34 atoms, 9 k-points, 11 steps): 5.2 min on 32 vCPUs (Intel Xeon)", "notes_on_the_results": {"notes": ["Its relaxation moved far from the starting structure, so its bonding may differ from the real crystal's."]}}, {"method": "HSE06", "program": "our DFT code", "values": {"volume": 29.6, "a": 15.123, "b": 13.39, "c": 10.074, "β": 99.36}, "minus_measured": {"volume": 1.84, "a": 0.179, "b": 0.474, "c": 0.129, "β": -1.12}, "volume_above_measured_percent": 6.6, "vCPU_hours": 3.9, "longest_run": "Our DFT code, HSE06 relaxation (34 atoms, 9 k-points, 10 steps): 2.7 min on 32 vCPUs (AMD EPYC)"}, {"method": "HSE06", "program": "VASP 6.6.1", "values": {"volume": 29.12, "a": 15.094, "b": 13.308, "c": 9.999, "β": 99.62}, "minus_measured": {"volume": 1.36, "a": 0.15, "b": 0.392, "c": 0.054, "β": -0.86}, "volume_above_measured_percent": 4.9}, {"method": "HSE06+D3", "program": "our DFT code", "values": {"volume": 25.81, "a": 14.626, "b": 12.547, "c": 9.734, "β": 100.69}, "minus_measured": {"volume": -1.95, "a": -0.318, "b": -0.369, "c": -0.211, "β": 0.21}, "volume_above_measured_percent": -7.0, "vCPU_hours": 3.7, "longest_run": "Our DFT code, HSE06 single point with band energies (34 atoms, 12 k-points, bands at 5 k-points): 2.2 min on 32 vCPUs (AMD EPYC)"}, {"method": "HSEsol", "program": "our DFT code", "values": {"volume": 27.57, "a": 14.853, "b": 13.003, "c": 9.849, "β": 99.79}, "minus_measured": {"volume": -0.19, "a": -0.091, "b": 0.087, "c": -0.096, "β": -0.69}, "volume_above_measured_percent": -0.7, "vCPU_hours": 21, "longest_run": "Our DFT code, HSEsol relaxation (34 atoms, 9 k-points, 9 steps): 31 min on 32 vCPUs (AMD EPYC)"}, {"method": "PBE0", "program": "our DFT code", "values": {"volume": 29.54, "a": 15.114, "b": 13.373, "c": 10.074, "β": 99.43}, "minus_measured": {"volume": 1.78, "a": 0.17, "b": 0.457, "c": 0.129, "β": -1.05}, "volume_above_measured_percent": 6.4, "vCPU_hours": 5.2, "longest_run": "Our DFT code, PBE0 relaxation (34 atoms, 9 k-points, 10 steps): 5.3 min on 32 vCPUs (Intel Xeon)"}, {"method": "r²SCAN0", "program": "our DFT code", "values": {"volume": 28.81, "a": 15.037, "b": 13.174, "c": 10.047, "β": 100.15}, "minus_measured": {"volume": 1.05, "a": 0.093, "b": 0.258, "c": 0.102, "β": -0.33}, "volume_above_measured_percent": 3.8, "vCPU_hours": 4.0, "longest_run": "Our DFT code, r²SCAN single point with band energies (34 atoms, 12 k-points, bands at 54 k-points): 2.3 min on 16 vCPUs (Intel Xeon)"}, {"method": "r²SCANh", "program": "our DFT code", "values": {"volume": 28.87, "a": 15.061, "b": 13.175, "c": 10.051, "β": 100.12}, "minus_measured": {"volume": 1.11, "a": 0.117, "b": 0.259, "c": 0.106, "β": -0.36}, "volume_above_measured_percent": 4.0, "vCPU_hours": 4.1, "longest_run": "Our DFT code, r²SCANh relaxation (34 atoms, 9 k-points, 7 steps): 2.5 min on 32 vCPUs (Intel Xeon)"}]}, "without_a_value": [{"methods": ["OFR2 in VASP"], "why": "Our set-up doesn't run it."}]}